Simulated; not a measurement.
{"formula": "La2Hf2O7", "space_group": "Fd-3m", "property": "heat capacity and entropy", "units": {"heat capacity": "J/(K·mol of atoms)", "standard entropy": "J/(K·mol of atoms)"}, "notes": ["A measured heat capacity is at constant pressure, and so tends to lie above one at constant volume. It also includes any share of the spins and of the conduction electrons.", "A measured entropy includes any share of the spins and of the conduction electrons, and what expansion adds, which a value at a fixed volume leaves out.", "The starting structure is a calculated one from the Materials Project, with 22 atoms in the primitive cell.", "A method without structure_from relaxed the crystal itself. Its time sums all of its runs on this crystal, with any search of magnetic orders. A method with structure_from starts from that ground state, whose runs its time leaves out, and so does one with relaxed_again_from, which then relaxes the crystal by its own method. Runs on elements and free atoms, which many crystals share, are mostly left out too. Machines differ, so like runs' times can differ severalfold. K-points are counted before symmetry."], "measured": [{"quantity": "heat capacity", "value": 20.85, "conditions": "at 298.15 K, by adiabatic calorimetry", "source": "from the paper “Calorimetric Study of the La₂Hf₂O₇ Heat Capacity in the Range 57–302 K”"}, {"quantity": "standard entropy", "value": 22.45, "conditions": "at 298.15 K, by adiabatic calorimetry", "source": "from the paper “Calorimetric Study of the La₂Hf₂O₇ Heat Capacity in the Range 57–302 K”"}], "calculated": {"learned potentials": [{"method": "PET-MAD", "program": "the learned potential PET-MAD", "relaxed_again_from": "r²SCAN", "calculation": "harmonic phonons in a learned potential", "qualified_as": {"heat capacity": "harmonic, at constant volume, on a structure that the potential relaxed and DFT didn't, at 298 K", "standard entropy": "harmonic, on a structure that the potential relaxed and DFT didn't, at 298 K"}, "values": {"heat capacity": 20.3, "standard entropy": 23.6}, "minus_measured": {"heat capacity": -0.6, "standard entropy": 1.2}, "vCPU_hours": 0.086, "longest_run": "phonopy, phonon spectrum and thermal properties from given force constants (22 atoms): 2 s on 4 vCPUs (AMD EPYC)"}, {"method": "PET-OMat", "program": "the learned potential PET-OMat", "relaxed_again_from": "r²SCAN", "calculation": "harmonic phonons in a learned potential", "qualified_as": {"heat capacity": "harmonic, at constant volume, on a structure that the potential relaxed and DFT didn't, at 298 K", "standard entropy": "harmonic, on a structure that the potential relaxed and DFT didn't, at 298 K"}, "values": {"heat capacity": 20.5, "standard entropy": 24.2}, "minus_measured": {"heat capacity": -0.4, "standard entropy": 1.8}, "vCPU_hours": 0.066, "longest_run": "phonopy, phonon spectrum and thermal properties from given force constants (22 atoms): 2 s on 4 vCPUs (AMD EPYC)"}], "GGAs": [{"method": "PBEsol", "program": "dft", "relaxed_again_from": "r²SCAN", "calculation": "harmonic phonons", "qualified_as": {"heat capacity": "harmonic, at constant volume, at 298 K, on the crystal relaxed again in that", "standard entropy": "harmonic, at 298 K, on the crystal relaxed again in that"}, "values": {"heat capacity": 20.3, "standard entropy": 23.5}, "minus_measured": {"heat capacity": -0.6, "standard entropy": 1.1}, "vCPU_hours": 2.4, "longest_run": "PBEsol single point (44 atoms, 32 k-points): 72 s on 16 vCPUs (Intel Xeon)"}], "meta-GGAs": [{"method": "r²SCAN", "program": "dft", "structure_from": "r²SCAN", "calculation": "harmonic phonons", "qualified_as": {"heat capacity": "harmonic, at constant volume, at 298 K", "standard entropy": "harmonic, at 298 K"}, "values": {"heat capacity": 20.2, "standard entropy": 23.2}, "minus_measured": {"heat capacity": -0.7, "standard entropy": 0.8}, "vCPU_hours": 2.7, "longest_run": "r²SCAN single point (44 atoms, 32 k-points): 42 s on 16 vCPUs (AMD EPYC)"}]}, "without_a_value": [{"methods": ["harmonic phonons in a learned potential (potential: PET-OMAD), on r²SCAN"]}]}